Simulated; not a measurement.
{"formula": "ZnSb", "space_group": "Pbca", "property": "thermal conductivity of the lattice", "units": {"thermal conductivity of the lattice": "W/(m K)"}, "notes": ["Defects scatter too, so a real sample's value tends to lie below a perfect crystal's.", "The starting structure is a measured one from the Crystallography Open Database, with 16 atoms in the primitive cell.", "A method without structure_from relaxed the crystal itself. Its time sums all of its runs on this crystal, with any search of magnetic orders. A method with structure_from starts from that ground state, whose runs its time leaves out, and so does one with relaxed_again_from, which then relaxes the crystal by its own method. Runs on elements and free atoms, which many crystals share, are mostly left out too. Machines differ, so like runs' times can differ severalfold. K-points are counted before symmetry."], "measured": [{"quantity": "thermal conductivity of the lattice", "value": 3.5, "conditions": "at 300 K", "source": "quoted by Toher et al., arXiv:1407.7789, 2014"}], "calculated": {"other methods": [{"method": "Slack's formula on r²SCAN's elastic constants, at 300 K", "program": "dft", "structure_from": "r²SCAN", "calculation": "Christoffel's equation for sound", "qualified_as": {"thermal conductivity of the lattice": "a mean over directions"}, "notes": ["This is Slack's formula, with a Grüneisen parameter that is only guessed from Poisson's ratio. No scattering of phonons was calculated, and it is often over twofold off."], "values": {"thermal conductivity of the lattice": 4.18}, "minus_measured": {"thermal conductivity of the lattice": 0.68}, "vCPU_hours": 2.8, "longest_run": "r²SCAN relaxation in a fixed cell for the elastic constants (16 atoms, 160 k-points, 5 steps): 2.0 min on 16 vCPUs (Intel Xeon)"}]}}